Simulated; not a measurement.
{"formula": "Mg2SiO4", "space_group": "Pnma", "property": "cell", "units": {"volume": "Å³ per atom", "a": "Å", "b": "Å", "c": "Å"}, "notes": ["The measured volume is a single paper's, mostly at room temperature, and other papers' can differ from it by 1 or 2%.", "A calculated cell leaves out zero-point and thermal expansion, unless its method names them.", "The starting structure is a measured one from the Crystallography Open Database, with 28 atoms in the primitive cell.", "A method without structure_from relaxed the crystal itself. Its time sums all of its runs on this crystal, with any search of magnetic orders. A method with structure_from starts from that ground state, whose runs its time leaves out, and so does one with relaxed_again_from, which then relaxes the crystal by its own method. Runs on elements and free atoms, which many crystals share, are mostly left out too. Machines differ, so like runs' times can differ severalfold. K-points are counted before symmetry."], "measured": [{"quantity": "volume", "value": 10.37, "conditions": "at an unlisted temperature", "source": "Yamazaki and Toraya, Journal of Applied Crystallography, 1999; COD 9014297"}, {"quantity": "a", "value": 10.201, "conditions": "at an unlisted temperature", "source": "Yamazaki and Toraya, Journal of Applied Crystallography, 1999; COD 9014297"}, {"quantity": "b", "value": 5.983, "conditions": "at an unlisted temperature", "source": "Yamazaki and Toraya, Journal of Applied Crystallography, 1999; COD 9014297"}, {"quantity": "c", "value": 4.755, "conditions": "at an unlisted temperature", "source": "Yamazaki and Toraya, Journal of Applied Crystallography, 1999; COD 9014297"}], "calculated": {"the local density approximation": [{"method": "LDA", "program": "our DFT code", "values": {"volume": 10.0, "a": 10.059, "b": 5.907, "c": 4.714}, "minus_measured": {"volume": -0.37, "a": -0.142, "b": -0.076, "c": -0.041}, "volume_above_measured_percent": -3.5, "vCPU_hours": 0.16, "longest_run": "Our DFT code, LDA relaxation (28 atoms, 36 k-points, 6 steps): 57 s on 4 vCPUs (Intel Xeon)"}], "GGAs": [{"method": "AM05", "program": "VASP 6.6.1", "values": {"volume": 10.49, "a": 10.249, "b": 6.006, "c": 4.771}, "minus_measured": {"volume": 0.12, "a": 0.048, "b": 0.023, "c": 0.016}, "volume_above_measured_percent": 1.2}, {"method": "BLYP", "program": "our DFT code", "values": {"volume": 10.89, "a": 10.398, "b": 6.078, "c": 4.824}, "minus_measured": {"volume": 0.52, "a": 0.197, "b": 0.095, "c": 0.069}, "volume_above_measured_percent": 5.0, "vCPU_hours": 0.18, "longest_run": "Our DFT code, BLYP relaxation (28 atoms, 36 k-points, 7 steps): 70 s on 4 vCPUs (Intel Xeon)"}, {"method": "PBE", "program": "VASP 6.6.1", "values": {"volume": 10.71, "a": 10.326, "b": 6.049, "c": 4.801}, "minus_measured": {"volume": 0.34, "a": 0.125, "b": 0.066, "c": 0.046}, "volume_above_measured_percent": 3.3}, {"method": "PBE", "program": "our DFT code", "values": {"volume": 10.7, "a": 10.324, "b": 6.046, "c": 4.8}, "minus_measured": {"volume": 0.33, "a": 0.123, "b": 0.063, "c": 0.045}, "volume_above_measured_percent": 3.2, "vCPU_hours": 0.14, "longest_run": "Our DFT code, PBE relaxation (28 atoms, 36 k-points, 6 steps): 52 s on 4 vCPUs (Intel Xeon)"}, {"method": "PBEsol", "program": "our DFT code", "values": {"volume": 10.39, "a": 10.206, "b": 5.987, "c": 4.763}, "minus_measured": {"volume": 0.02, "a": 0.005, "b": 0.004, "c": 0.008}, "volume_above_measured_percent": 0.3, "vCPU_hours": 0.16, "longest_run": "Our DFT code, PBEsol relaxation (28 atoms, 36 k-points, 6 steps): 50 s on 4 vCPUs (Intel Xeon)"}, {"method": "PBEsol", "program": "VASP 6.6.1", "values": {"volume": 10.41, "a": 10.213, "b": 5.99, "c": 4.765}, "minus_measured": {"volume": 0.04, "a": 0.012, "b": 0.007, "c": 0.01}, "volume_above_measured_percent": 0.4}, {"method": "revPBE", "program": "our DFT code", "values": {"volume": 10.98, "a": 10.43, "b": 6.101, "c": 4.831}, "minus_measured": {"volume": 0.61, "a": 0.229, "b": 0.118, "c": 0.076}, "volume_above_measured_percent": 5.9, "vCPU_hours": 0.16, "longest_run": "Our DFT code, revPBE relaxation (28 atoms, 36 k-points, 6 steps): 55 s on 4 vCPUs (Intel Xeon)"}, {"method": "RPBE", "program": "our DFT code", "values": {"volume": 11.06, "a": 10.46, "b": 6.116, "c": 4.841}, "minus_measured": {"volume": 0.69, "a": 0.259, "b": 0.133, "c": 0.086}, "volume_above_measured_percent": 6.7, "vCPU_hours": 0.18, "longest_run": "Our DFT code, RPBE relaxation (28 atoms, 36 k-points, 7 steps): 75 s on 4 vCPUs (Intel Xeon)"}], "GGAs with dispersion forces": [{"method": "BEEF-vdW", "program": "VASP 6.6.1", "values": {"volume": 10.79, "a": 10.359, "b": 6.064, "c": 4.811}, "minus_measured": {"volume": 0.42, "a": 0.158, "b": 0.081, "c": 0.056}, "volume_above_measured_percent": 4.1}, {"method": "optB86b-vdW", "program": "VASP 6.6.1", "values": {"volume": 10.48, "a": 10.228, "b": 6.002, "c": 4.781}, "minus_measured": {"volume": 0.11, "a": 0.027, "b": 0.019, "c": 0.026}, "volume_above_measured_percent": 1.1}, {"method": "optB88-vdW", "program": "VASP 6.6.1", "values": {"volume": 10.51, "a": 10.239, "b": 6.007, "c": 4.785}, "minus_measured": {"volume": 0.14, "a": 0.038, "b": 0.024, "c": 0.03}, "volume_above_measured_percent": 1.4}, {"method": "PBE+D3", "program": "our DFT code", "values": {"volume": 10.4, "a": 10.198, "b": 5.988, "c": 4.769}, "minus_measured": {"volume": 0.03, "a": -0.003, "b": 0.005, "c": 0.014}, "volume_above_measured_percent": 0.3, "vCPU_hours": 0.16, "longest_run": "Our DFT code, PBE+D3 relaxation (28 atoms, 36 k-points, 6 steps): 55 s on 4 vCPUs (Intel Xeon)"}, {"method": "rev-vdW-DF2", "program": "VASP 6.6.1", "values": {"volume": 10.51, "a": 10.239, "b": 6.006, "c": 4.783}, "minus_measured": {"volume": 0.14, "a": 0.038, "b": 0.023, "c": 0.028}, "volume_above_measured_percent": 1.4}, {"method": "revPBE+D3", "program": "our DFT code", "values": {"volume": 10.37, "a": 10.173, "b": 5.983, "c": 4.769}, "minus_measured": {"volume": 0.0, "a": -0.028, "b": 0.0, "c": 0.014}, "volume_above_measured_percent": 0.0, "vCPU_hours": 0.17, "longest_run": "Our DFT code, revPBE+D3 relaxation (28 atoms, 36 k-points, 7 steps): 57 s on 4 vCPUs (Intel Xeon)"}, {"method": "rVV10", "program": "VASP 6.6.1", "values": {"volume": 10.65, "a": 10.283, "b": 6.034, "c": 4.805}, "minus_measured": {"volume": 0.28, "a": 0.082, "b": 0.051, "c": 0.05}, "volume_above_measured_percent": 2.7}, {"method": "vdW-DF-cx", "program": "VASP 6.6.1", "values": {"volume": 10.49, "a": 10.234, "b": 6.006, "c": 4.78}, "minus_measured": {"volume": 0.12, "a": 0.033, "b": 0.023, "c": 0.025}, "volume_above_measured_percent": 1.2}, {"method": "vdW-DF2", "program": "VASP 6.6.1", "values": {"volume": 10.92, "a": 10.389, "b": 6.083, "c": 4.84}, "minus_measured": {"volume": 0.55, "a": 0.188, "b": 0.1, "c": 0.085}, "volume_above_measured_percent": 5.4}, {"method": "vdW-DF3-opt2", "program": "VASP 6.6.1", "values": {"volume": 10.45, "a": 10.217, "b": 5.995, "c": 4.776}, "minus_measured": {"volume": 0.08, "a": 0.016, "b": 0.012, "c": 0.021}, "volume_above_measured_percent": 0.8}], "meta-GGAs": [{"method": "LAK", "program": "VASP 6.6.1", "values": {"volume": 10.32, "a": 10.183, "b": 5.974, "c": 4.75}, "minus_measured": {"volume": -0.05, "a": -0.018, "b": -0.009, "c": -0.005}, "volume_above_measured_percent": -0.4}, {"method": "MS2", "program": "VASP 6.6.1", "values": {"volume": 10.28, "a": 10.168, "b": 5.963, "c": 4.746}, "minus_measured": {"volume": -0.09, "a": -0.033, "b": -0.02, "c": -0.009}, "volume_above_measured_percent": -0.8}, {"method": "revTPSS", "program": "VASP 6.6.1", "values": {"volume": 10.46, "a": 10.225, "b": 5.999, "c": 4.775}, "minus_measured": {"volume": 0.09, "a": 0.024, "b": 0.016, "c": 0.02}, "volume_above_measured_percent": 0.9}, {"method": "r²SCAN", "program": "our DFT code", "values": {"volume": 10.33, "a": 10.184, "b": 5.974, "c": 4.752}, "minus_measured": {"volume": -0.04, "a": -0.017, "b": -0.009, "c": -0.003}, "volume_above_measured_percent": -0.4, "vCPU_hours": 0.37, "longest_run": "Our DFT code, r²SCAN single point with band energies (28 atoms, 36 k-points, bands at 72 k-points): 48 s on 16 vCPUs (Intel Xeon)"}, {"method": "r²SCAN", "program": "VASP 6.6.1", "values": {"volume": 10.27, "a": 10.164, "b": 5.963, "c": 4.746}, "minus_measured": {"volume": -0.1, "a": -0.037, "b": -0.02, "c": -0.009}, "volume_above_measured_percent": -0.9}, {"method": "r²SCAN", "program": "ABINIT 10.8.3", "values": {"volume": 10.34, "a": 10.19, "b": 5.981, "c": 4.751}, "minus_measured": {"volume": -0.03, "a": -0.011, "b": -0.002, "c": -0.004}, "volume_above_measured_percent": -0.2}, {"method": "r²SCAN+D3", "program": "our DFT code", "values": {"volume": 10.19, "a": 10.126, "b": 5.948, "c": 4.738}, "minus_measured": {"volume": -0.18, "a": -0.075, "b": -0.035, "c": -0.017}, "volume_above_measured_percent": -1.7, "vCPU_hours": 0.2, "longest_run": "Our DFT code, r²SCAN+D3 single point (28 atoms, 36 k-points, spin-polarised): 52 s on 4 vCPUs (Intel Xeon)"}, {"method": "r²SCAN+D4", "program": "our DFT code", "values": {"volume": 10.3, "a": 10.187, "b": 5.965, "c": 4.746}, "minus_measured": {"volume": -0.07, "a": -0.014, "b": -0.018, "c": -0.009}, "volume_above_measured_percent": -0.6, "vCPU_hours": 0.39, "longest_run": "Our DFT code, r²SCAN+D4 single point (28 atoms, 36 k-points, spin-polarised): 58 s on 4 vCPUs (Intel Xeon)"}, {"method": "r²SCAN+rVV10", "program": "our DFT code", "values": {"volume": 10.24, "a": 10.144, "b": 5.957, "c": 4.745}, "minus_measured": {"volume": -0.13, "a": -0.057, "b": -0.026, "c": -0.01}, "volume_above_measured_percent": -1.2, "vCPU_hours": 0.34, "longest_run": "Our DFT code, r²SCAN+rVV10 relaxation (28 atoms, 36 k-points, 6 steps): 44 s on 16 vCPUs (Intel Xeon)"}, {"method": "SCAN", "program": "VASP 6.6.1", "values": {"volume": 10.2, "a": 10.146, "b": 5.946, "c": 4.736}, "minus_measured": {"volume": -0.17, "a": -0.055, "b": -0.037, "c": -0.019}, "volume_above_measured_percent": -1.6}], "hybrid functionals": [{"method": "B3LYP", "program": "our DFT code", "values": {"volume": 10.53, "a": 10.273, "b": 6.01, "c": 4.774}, "minus_measured": {"volume": 0.16, "a": 0.072, "b": 0.027, "c": 0.019}, "volume_above_measured_percent": 1.6, "vCPU_hours": 0.48, "longest_run": "Our DFT code, B3LYP relaxation (28 atoms, 18 k-points, 6 steps): 43 s on 16 vCPUs (AMD EPYC)"}, {"method": "HSE06", "program": "our DFT code", "values": {"volume": 10.35, "a": 10.204, "b": 5.978, "c": 4.749}, "minus_measured": {"volume": -0.02, "a": 0.003, "b": -0.005, "c": -0.006}, "volume_above_measured_percent": -0.2, "vCPU_hours": 0.42, "longest_run": "Our DFT code, HSE06 relaxation (28 atoms, 18 k-points, 4 steps): 32 s on 16 vCPUs (AMD EPYC)"}, {"method": "HSE06", "program": "VASP 6.6.1", "values": {"volume": 10.36, "a": 10.21, "b": 5.982, "c": 4.751}, "minus_measured": {"volume": -0.01, "a": 0.009, "b": -0.001, "c": -0.004}, "volume_above_measured_percent": 0.0}, {"method": "HSE06+D3", "program": "our DFT code", "values": {"volume": 10.03, "a": 10.069, "b": 5.916, "c": 4.717}, "minus_measured": {"volume": -0.34, "a": -0.132, "b": -0.067, "c": -0.038}, "volume_above_measured_percent": -3.2, "vCPU_hours": 1.1, "longest_run": "Our DFT code, HSE06+D3 relaxation (28 atoms, 18 k-points, 4 steps): 1.9 min on 16 vCPUs (AMD EPYC)"}, {"method": "HSEsol", "program": "our DFT code", "values": {"volume": 10.14, "a": 10.118, "b": 5.935, "c": 4.726}, "minus_measured": {"volume": -0.23, "a": -0.083, "b": -0.048, "c": -0.029}, "volume_above_measured_percent": -2.2, "vCPU_hours": 0.9, "longest_run": "Our DFT code, HSEsol relaxation (28 atoms, 18 k-points, 4 steps): 1.9 min on 16 vCPUs (AMD EPYC)"}, {"method": "PBE0", "program": "our DFT code", "values": {"volume": 10.34, "a": 10.201, "b": 5.977, "c": 4.75}, "minus_measured": {"volume": -0.03, "a": 0.0, "b": -0.006, "c": -0.005}, "volume_above_measured_percent": -0.2, "vCPU_hours": 0.48, "longest_run": "Our DFT code, PBE0 relaxation (28 atoms, 18 k-points, 4 steps): 26 s on 16 vCPUs (AMD EPYC)"}, {"method": "r²SCAN0", "program": "our DFT code", "values": {"volume": 10.14, "a": 10.12, "b": 5.937, "c": 4.724}, "minus_measured": {"volume": -0.23, "a": -0.081, "b": -0.046, "c": -0.031}, "volume_above_measured_percent": -2.2, "vCPU_hours": 0.46, "longest_run": "Our DFT code, r²SCAN0 relaxation (28 atoms, 18 k-points, 6 steps): 35 s on 16 vCPUs (AMD EPYC)"}, {"method": "r²SCANh", "program": "our DFT code", "values": {"volume": 10.25, "a": 10.157, "b": 5.959, "c": 4.74}, "minus_measured": {"volume": -0.12, "a": -0.044, "b": -0.024, "c": -0.015}, "volume_above_measured_percent": -1.1, "vCPU_hours": 0.5, "longest_run": "Our DFT code, r²SCANh relaxation (28 atoms, 18 k-points, 5 steps): 48 s on 16 vCPUs (AMD EPYC)"}]}, "without_a_value": [{"methods": ["r²SCAN-L in VASP"], "why": "Our set-up doesn't run it."}, {"methods": ["OFR2 in VASP"], "why": "Our set-up doesn't run it."}]}